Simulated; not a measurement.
{"formula": "CuWO4", "space_group": "P-1", "property": "cell", "units": {"volume": "Å³ per atom", "a": "Å", "b": "Å", "c": "Å", "α": "degrees", "β": "degrees", "γ": "degrees"}, "notes": ["The measured volume is a single paper's, mostly at room temperature, and other papers' can differ from it by 1 or 2%.", "A calculated cell leaves out zero-point and thermal expansion, unless its method names them.", "The starting structure is a measured one from the Crystallography Open Database, with 12 atoms in the primitive cell.", "The ground states with a U are in PBE+U (U = 6.2 eV on W) and r²SCAN+U (U = 3 eV on Cu and 3 eV on W).", "Each ground state has the lowest of a few collinear magnetic orders, which needn't be the real crystal's.", "The measured cell has been carried to the calculated one's setting, which needn't be its paper's.", "A method without structure_from relaxed the crystal itself. Its time sums all of its runs on this crystal, with any search of magnetic orders. A method with structure_from starts from that ground state, whose runs its time leaves out, and so does one with relaxed_again_from, which then relaxes the crystal by its own method. Runs on elements and free atoms, which many crystals share, are mostly left out too. Machines differ, so like runs' times can differ severalfold. K-points are counted before symmetry."], "measured": [{"quantity": "volume", "value": 11.11, "conditions": "at an unlisted temperature", "source": "Schofield et al., Acta Crystallographica B, 1997; COD 2101692"}, {"quantity": "a", "value": 4.71, "conditions": "at an unlisted temperature", "source": "Schofield et al., Acta Crystallographica B, 1997; COD 2101692"}, {"quantity": "b", "value": 4.885, "conditions": "at an unlisted temperature", "source": "Schofield et al., Acta Crystallographica B, 1997; COD 2101692"}, {"quantity": "c", "value": 5.845, "conditions": "at an unlisted temperature", "source": "Schofield et al., Acta Crystallographica B, 1997; COD 2101692"}, {"quantity": "α", "value": 88.35, "conditions": "at an unlisted temperature", "source": "Schofield et al., Acta Crystallographica B, 1997; COD 2101692"}, {"quantity": "β", "value": 82.8, "conditions": "at an unlisted temperature", "source": "Schofield et al., Acta Crystallographica B, 1997; COD 2101692"}, {"quantity": "γ", "value": 87.49, "conditions": "at an unlisted temperature", "source": "Schofield et al., Acta Crystallographica B, 1997; COD 2101692"}], "calculated": {"the local density approximation": [{"method": "LDA", "program": "our DFT code", "values": {"volume": 10.55, "a": 4.583, "b": 4.828, "c": 5.768, "α": 87.55, "β": 83.59, "γ": 87.69}, "minus_measured": {"volume": -0.56, "a": -0.127, "b": -0.057, "c": -0.077, "α": -0.8, "β": 0.79, "γ": 0.2}, "volume_above_measured_percent": -5.0, "magnetic_order": "antiferromagnetic", "vCPU_hours": 3.3, "longest_run": "Our DFT code, LDA relaxation (24 atoms, 160 k-points, spin-polarised, 7 steps): 1.7 min on 16 vCPUs (Intel Xeon)"}], "GGAs": [{"method": "AM05", "program": "VASP 6.6.1", "values": {"volume": 11.42, "a": 4.785, "b": 4.88, "c": 5.984, "α": 86.64, "β": 79.85, "γ": 85.55}, "minus_measured": {"volume": 0.31, "a": 0.075, "b": -0.005, "c": 0.139, "α": -1.71, "β": -2.95, "γ": -1.94}, "volume_above_measured_percent": 2.8, "magnetic_order": "antiferromagnetic"}, {"method": "BLYP", "program": "our DFT code", "values": {"volume": 12.86, "a": 5.062, "b": 4.98, "c": 6.385, "α": 85.14, "β": 75.23, "γ": 83.32}, "minus_measured": {"volume": 1.75, "a": 0.352, "b": 0.095, "c": 0.54, "α": -3.21, "β": -7.57, "γ": -4.17}, "volume_above_measured_percent": 15.8, "magnetic_order": "antiferromagnetic", "vCPU_hours": 2.9, "longest_run": "Our DFT code, BLYP relaxation (12 atoms, 140 k-points, spin-polarised, 10 steps): 68 s on 16 vCPUs (Intel Xeon)"}, {"method": "PBE", "program": "VASP 6.6.1", "values": {"volume": 11.96, "a": 4.886, "b": 4.929, "c": 6.104, "α": 86.56, "β": 78.77, "γ": 85.08}, "minus_measured": {"volume": 0.85, "a": 0.176, "b": 0.044, "c": 0.259, "α": -1.79, "β": -4.03, "γ": -2.41}, "volume_above_measured_percent": 7.7, "magnetic_order": "antiferromagnetic"}, {"method": "PBE", "program": "our DFT code", "values": {"volume": 11.99, "a": 4.898, "b": 4.927, "c": 6.119, "α": 86.44, "β": 78.36, "γ": 84.91}, "minus_measured": {"volume": 0.88, "a": 0.188, "b": 0.042, "c": 0.274, "α": -1.91, "β": -4.44, "γ": -2.58}, "volume_above_measured_percent": 8.0, "magnetic_order": "antiferromagnetic", "vCPU_hours": 2.3, "longest_run": "Our DFT code, PBE relaxation (24 atoms, 72 k-points, spin-polarised, 7 steps): 52 s on 16 vCPUs (AMD EPYC)"}, {"method": "PBEsol", "program": "our DFT code", "values": {"volume": 11.1, "a": 4.704, "b": 4.87, "c": 5.891, "α": 87.3, "β": 81.73, "γ": 86.63}, "minus_measured": {"volume": -0.01, "a": -0.006, "b": -0.015, "c": 0.046, "α": -1.05, "β": -1.07, "γ": -0.86}, "volume_above_measured_percent": 0.0, "magnetic_order": "antiferromagnetic", "vCPU_hours": 2.5, "longest_run": "Our DFT code, PBEsol single point with band energies (24 atoms, 384 k-points, bands at 252 k-points, spin-polarised): 3.1 min on 16 vCPUs (Intel Xeon)"}, {"method": "PBEsol", "program": "VASP 6.6.1", "values": {"volume": 11.09, "a": 4.696, "b": 4.872, "c": 5.889, "α": 87.35, "β": 82.06, "γ": 86.88}, "minus_measured": {"volume": -0.02, "a": -0.014, "b": -0.013, "c": 0.044, "α": -1.0, "β": -0.74, "γ": -0.61}, "volume_above_measured_percent": -0.1, "magnetic_order": "antiferromagnetic"}, {"method": "revPBE", "program": "our DFT code", "caution": "Some of these results are doubtful; see the notes after them.", "values": {"volume": 13.21, "a": 5.199, "b": 4.948, "c": 6.552, "α": 83.89, "β": 72.25, "γ": 81.66}, "minus_measured": {"volume": 2.1, "a": 0.489, "b": 0.063, "c": 0.707, "α": -4.46, "β": -10.55, "γ": -5.83}, "volume_above_measured_percent": 18.9, "magnetic_order": "antiferromagnetic", "vCPU_hours": 2.4, "longest_run": "Our DFT code, revPBE single point with band energies (24 atoms, 140 k-points, bands at 231 k-points, spin-polarised): 2.3 min on 16 vCPUs (Intel Xeon)", "notes_on_the_results": {"notes": ["Its relaxation moved far from the starting structure, so its bonding may differ from the real crystal's."]}}, {"method": "RPBE", "program": "our DFT code", "caution": "Some of these results are doubtful; see the notes after them.", "values": {"volume": 13.57}, "minus_measured": {"volume": 2.46}, "volume_above_measured_percent": 22.2, "magnetic_order": "antiferromagnetic", "vCPU_hours": 2.3, "longest_run": "Our DFT code, RPBE single point with band energies (24 atoms, 140 k-points, bands at 231 k-points, spin-polarised): 72 s on 16 vCPUs (AMD EPYC)", "notes_on_the_results": {"notes": ["Its relaxation moved far from the starting structure, so its bonding may differ from the real crystal's."]}}, {"method": "PBEsol, at 300 K with vibrations, on the crystal relaxed again in that", "program": "Our DFT code; the learned potential PET-OMat", "relaxed_again_from": "r²SCAN", "calculation": "quasi-harmonic phonons", "magnetic_order_of_its_ground_state": "antiferromagnetic", "notes": ["Learned potentials only chose its wavevectors and screened its stability."], "values": {"volume": 11.17}, "details": {"volume": "and 11.07 without them"}, "minus_measured": {"volume": 0.06}, "vCPU_hours": 98, "longest_run": "Our DFT code, PBEsol single point (48 atoms, 120 k-points, spin-polarised): 8.0 min on 16 vCPUs (Intel Xeon)"}], "GGAs with dispersion forces": [{"method": "BEEF-vdW", "program": "VASP 6.6.1", "values": {"volume": 12.13, "a": 4.913, "b": 4.952, "c": 6.13, "α": 86.91, "β": 78.71, "γ": 85.17}, "minus_measured": {"volume": 1.02, "a": 0.203, "b": 0.067, "c": 0.285, "α": -1.44, "β": -4.09, "γ": -2.32}, "volume_above_measured_percent": 9.3, "magnetic_order": "antiferromagnetic"}, {"method": "optB86b-vdW", "program": "VASP 6.6.1", "values": {"volume": 11.22, "a": 4.705, "b": 4.899, "c": 5.905, "α": 87.65, "β": 82.49, "γ": 87.07}, "minus_measured": {"volume": 0.11, "a": -0.005, "b": 0.014, "c": 0.06, "α": -0.7, "β": -0.31, "γ": -0.42}, "volume_above_measured_percent": 1.1, "magnetic_order": "antiferromagnetic"}, {"method": "optB88-vdW", "program": "VASP 6.6.1", "values": {"volume": 11.36, "a": 4.725, "b": 4.916, "c": 5.936, "α": 87.65, "β": 82.31, "γ": 87.1}, "minus_measured": {"volume": 0.25, "a": 0.015, "b": 0.031, "c": 0.091, "α": -0.7, "β": -0.49, "γ": -0.39}, "volume_above_measured_percent": 2.3, "magnetic_order": "antiferromagnetic"}, {"method": "PBE+D3", "program": "our DFT code", "values": {"volume": 11.33, "a": 4.734, "b": 4.899, "c": 5.939, "α": 87.56, "β": 81.73, "γ": 86.86}, "minus_measured": {"volume": 0.22, "a": 0.024, "b": 0.014, "c": 0.094, "α": -0.79, "β": -1.07, "γ": -0.63}, "volume_above_measured_percent": 2.1, "magnetic_order": "antiferromagnetic", "vCPU_hours": 1.3, "longest_run": "Our DFT code, PBE+D3 single point with band energies (12 atoms, 288 k-points, bands at 468 k-points, spin-polarised): 49 s on 16 vCPUs (Intel Xeon)"}, {"method": "rev-vdW-DF2", "program": "VASP 6.6.1", "values": {"volume": 11.29, "a": 4.718, "b": 4.904, "c": 5.925, "α": 87.56, "β": 82.2, "γ": 86.93}, "minus_measured": {"volume": 0.18, "a": 0.008, "b": 0.019, "c": 0.08, "α": -0.79, "β": -0.6, "γ": -0.56}, "volume_above_measured_percent": 1.7, "magnetic_order": "antiferromagnetic"}, {"method": "revPBE+D3", "program": "our DFT code", "values": {"volume": 11.31, "a": 4.726, "b": 4.903, "c": 5.925, "α": 87.82, "β": 82.17, "γ": 87.04}, "minus_measured": {"volume": 0.2, "a": 0.016, "b": 0.018, "c": 0.08, "α": -0.53, "β": -0.63, "γ": -0.45}, "volume_above_measured_percent": 1.9, "magnetic_order": "antiferromagnetic", "vCPU_hours": 2.0, "longest_run": "Our DFT code, revPBE+D3 single point with band energies (24 atoms, 160 k-points, bands at 252 k-points, spin-polarised): 88 s on 16 vCPUs (Intel Xeon)"}, {"method": "rVV10", "program": "VASP 6.6.1", "values": {"volume": 11.57, "a": 4.745, "b": 4.953, "c": 5.974, "α": 87.71, "β": 82.37, "γ": 87.07}, "minus_measured": {"volume": 0.46, "a": 0.035, "b": 0.068, "c": 0.129, "α": -0.64, "β": -0.43, "γ": -0.42}, "volume_above_measured_percent": 4.2, "magnetic_order": "antiferromagnetic"}, {"method": "vdW-DF-cx", "program": "VASP 6.6.1", "values": {"volume": 11.08, "a": 4.682, "b": 4.882, "c": 5.871, "α": 87.7, "β": 82.89, "γ": 87.36}, "minus_measured": {"volume": -0.03, "a": -0.028, "b": -0.003, "c": 0.026, "α": -0.65, "β": 0.09, "γ": -0.13}, "volume_above_measured_percent": -0.2, "magnetic_order": "antiferromagnetic"}, {"method": "vdW-DF2", "program": "VASP 6.6.1", "values": {"volume": 12.34, "a": 4.881, "b": 5.025, "c": 6.145, "α": 87.38, "β": 80.35, "γ": 86.02}, "minus_measured": {"volume": 1.23, "a": 0.171, "b": 0.14, "c": 0.3, "α": -0.97, "β": -2.45, "γ": -1.47}, "volume_above_measured_percent": 11.2, "magnetic_order": "antiferromagnetic"}, {"method": "vdW-DF3-opt2", "program": "VASP 6.6.1", "values": {"volume": 11.21, "a": 4.7, "b": 4.897, "c": 5.906, "α": 87.61, "β": 82.54, "γ": 87.19}, "minus_measured": {"volume": 0.1, "a": -0.01, "b": 0.012, "c": 0.061, "α": -0.74, "β": -0.26, "γ": -0.3}, "volume_above_measured_percent": 0.9, "magnetic_order": "antiferromagnetic"}], "meta-GGAs": [{"method": "LAK", "program": "VASP 6.6.1", "values": {"volume": 11.5, "a": 4.777, "b": 4.915, "c": 5.957, "α": 88.06, "β": 81.23, "γ": 86.85}, "minus_measured": {"volume": 0.39, "a": 0.067, "b": 0.03, "c": 0.112, "α": -0.29, "β": -1.57, "γ": -0.64}, "volume_above_measured_percent": 3.5, "magnetic_order": "antiferromagnetic"}, {"method": "MS2", "program": "VASP 6.6.1", "values": {"volume": 11.19, "a": 4.733, "b": 4.871, "c": 5.894, "α": 87.71, "β": 81.86, "γ": 86.85}, "minus_measured": {"volume": 0.08, "a": 0.023, "b": -0.014, "c": 0.049, "α": -0.64, "β": -0.94, "γ": -0.64}, "volume_above_measured_percent": 0.7, "magnetic_order": "antiferromagnetic"}, {"method": "revTPSS", "program": "VASP 6.6.1", "values": {"volume": 11.24, "a": 4.739, "b": 4.885, "c": 5.893, "α": 87.71, "β": 82.06, "γ": 86.95}, "minus_measured": {"volume": 0.13, "a": 0.029, "b": 0.0, "c": 0.048, "α": -0.64, "β": -0.74, "γ": -0.54}, "volume_above_measured_percent": 1.2, "magnetic_order": "antiferromagnetic"}, {"method": "r²SCAN", "program": "our DFT code", "values": {"volume": 11.13, "a": 4.72, "b": 4.874, "c": 5.874, "α": 87.78, "β": 82.03, "γ": 86.96}, "minus_measured": {"volume": 0.02, "a": 0.01, "b": -0.011, "c": 0.029, "α": -0.57, "β": -0.77, "γ": -0.53}, "volume_above_measured_percent": 0.2, "magnetic_order": "antiferromagnetic", "vCPU_hours": 1.7, "longest_run": "Our DFT code, r²SCAN single point with band energies (24 atoms, 160 k-points, bands at 155 k-points, spin-polarised): 42 s on 16 vCPUs (AMD EPYC)"}, {"method": "r²SCAN", "program": "VASP 6.6.1", "values": {"volume": 11.13, "a": 4.717, "b": 4.876, "c": 5.872, "α": 87.82, "β": 82.16, "γ": 86.95}, "minus_measured": {"volume": 0.02, "a": 0.007, "b": -0.009, "c": 0.027, "α": -0.53, "β": -0.64, "γ": -0.54}, "volume_above_measured_percent": 0.2, "magnetic_order": "antiferromagnetic"}, {"method": "r²SCAN+D3", "program": "our DFT code", "values": {"volume": 10.96, "a": 4.683, "b": 4.861, "c": 5.833, "α": 87.96, "β": 82.77, "γ": 87.36}, "minus_measured": {"volume": -0.15, "a": -0.027, "b": -0.024, "c": -0.012, "α": -0.39, "β": -0.03, "γ": -0.13}, "volume_above_measured_percent": -1.3, "magnetic_order": "antiferromagnetic", "vCPU_hours": 2.4, "longest_run": "Our DFT code, r²SCAN+D3 single point with band energies (24 atoms, 160 k-points, bands at 155 k-points, spin-polarised): 1.7 min on 16 vCPUs (Intel Xeon)"}, {"method": "r²SCAN+D4", "program": "our DFT code", "values": {"volume": 10.99, "a": 4.689, "b": 4.863, "c": 5.841, "α": 87.92, "β": 82.61, "γ": 87.28}, "minus_measured": {"volume": -0.12, "a": -0.021, "b": -0.022, "c": -0.004, "α": -0.43, "β": -0.19, "γ": -0.21}, "volume_above_measured_percent": -1.0, "magnetic_order": "antiferromagnetic", "vCPU_hours": 2.6, "longest_run": "Our DFT code, r²SCAN+D4 relaxation (24 atoms, 160 k-points, spin-polarised, 6 steps): 72 s on 16 vCPUs (Intel Xeon)"}, {"method": "r²SCAN+rVV10", "program": "our DFT code", "values": {"volume": 10.91, "a": 4.67, "b": 4.859, "c": 5.822, "α": 88.04, "β": 83.06, "γ": 87.53}, "minus_measured": {"volume": -0.2, "a": -0.04, "b": -0.026, "c": -0.023, "α": -0.31, "β": 0.26, "γ": 0.04}, "volume_above_measured_percent": -1.7, "magnetic_order": "antiferromagnetic", "vCPU_hours": 3.2, "longest_run": "Our DFT code, r²SCAN+rVV10 relaxation (24 atoms, 160 k-points, spin-polarised, 6 steps): 2.8 min on 16 vCPUs (Intel Xeon)"}, {"method": "r²SCAN, at 300 K with vibrations", "program": "Our DFT code; the learned potential PET-OMat", "structure_from": "r²SCAN", "calculation": "quasi-harmonic phonons", "magnetic_order_of_its_ground_state": "antiferromagnetic", "notes": ["Learned potentials only chose its wavevectors and screened its stability."], "values": {"volume": 11.23}, "details": {"volume": "and 11.13 without them"}, "minus_measured": {"volume": 0.12}, "vCPU_hours": 63, "longest_run": "Our DFT code, r²SCAN single point (48 atoms, 48 k-points, spin-polarised): 4.8 min on 16 vCPUs (Intel Xeon)"}], "functionals with a Hubbard U": [{"method": "PBE+U", "program": "our DFT code", "values": {"volume": 11.98, "a": 4.887, "b": 4.936, "c": 6.1, "α": 86.34, "β": 78.94, "γ": 85.01}, "minus_measured": {"volume": 0.87, "a": 0.177, "b": 0.051, "c": 0.255, "α": -2.01, "β": -3.86, "γ": -2.48}, "volume_above_measured_percent": 7.9, "magnetic_order": "antiferromagnetic", "vCPU_hours": 2.2, "longest_run": "Our DFT code, PBE+U single point with band energies (24 atoms, 144 k-points, bands at 252 k-points, spin-polarised): 1.8 min on 16 vCPUs (Intel Xeon)"}, {"method": "r²SCAN+U", "program": "our DFT code", "values": {"volume": 11.14, "a": 4.719, "b": 4.881, "c": 5.863, "α": 88.02, "β": 82.64, "γ": 87.22}, "minus_measured": {"volume": 0.03, "a": 0.009, "b": -0.004, "c": 0.018, "α": -0.33, "β": -0.16, "γ": -0.27}, "volume_above_measured_percent": 0.4, "magnetic_order": "antiferromagnetic", "vCPU_hours": 1.8, "H100_GPU_hours": 0.0011, "longest_run": "Our DFT code, r²SCAN+U search for the lowest filling of the orbitals (12 atoms, 3×3×3 k-mesh, spin-polarised, light settings): 2.5 min on 4 vCPUs (Intel Xeon Platinum 8259CL)"}], "hybrid functionals": [{"method": "B3LYP", "program": "our DFT code", "values": {"volume": 11.95, "a": 4.891, "b": 4.931, "c": 6.092, "α": 86.72, "β": 78.59, "γ": 85.21}, "minus_measured": {"volume": 0.84, "a": 0.181, "b": 0.046, "c": 0.247, "α": -1.63, "β": -4.21, "γ": -2.28}, "volume_above_measured_percent": 7.6, "magnetic_order": "antiferromagnetic, undecided", "vCPU_hours": 7.0, "longest_run": "Our DFT code, B3LYP single point (12 atoms, 48 k-points, spin-polarised): 4.3 min on 16 vCPUs (Intel Xeon)"}, {"method": "HSE06", "program": "our DFT code", "values": {"volume": 11.39, "a": 4.796, "b": 4.875, "c": 5.947, "α": 87.46, "β": 80.41, "γ": 86.18}, "minus_measured": {"volume": 0.28, "a": 0.086, "b": -0.01, "c": 0.102, "α": -0.89, "β": -2.39, "γ": -1.31}, "volume_above_measured_percent": 2.6, "magnetic_order": "antiferromagnetic", "vCPU_hours": 7.2, "longest_run": "Our DFT code, HSE06 single point (24 atoms, 24 k-points, spin-polarised): 10 min on 16 vCPUs (Intel Xeon)"}, {"method": "HSE06+D3", "program": "our DFT code", "values": {"volume": 10.9, "a": 4.686, "b": 4.843, "c": 5.819, "α": 88.15, "β": 82.7, "γ": 87.39}, "minus_measured": {"volume": -0.21, "a": -0.024, "b": -0.042, "c": -0.026, "α": -0.2, "β": -0.1, "γ": -0.1}, "volume_above_measured_percent": -1.8, "magnetic_order": "antiferromagnetic", "vCPU_hours": 8.4, "longest_run": "Our DFT code, HSE06+D3 single point (24 atoms, 24 k-points, spin-polarised): 6.4 min on 16 vCPUs (AMD EPYC)"}, {"method": "HSEsol", "program": "our DFT code", "values": {"volume": 10.9, "a": 4.696, "b": 4.834, "c": 5.83, "α": 87.84, "β": 81.99, "γ": 87.02}, "minus_measured": {"volume": -0.21, "a": -0.014, "b": -0.051, "c": -0.015, "α": -0.51, "β": -0.81, "γ": -0.47}, "volume_above_measured_percent": -1.8, "magnetic_order": "antiferromagnetic", "vCPU_hours": 16, "longest_run": "Our DFT code, HSEsol relaxation (24 atoms, 24 k-points, spin-polarised, 7 steps): 27 min on 16 vCPUs (Intel Xeon)"}, {"method": "PBE0", "program": "our DFT code", "values": {"volume": 11.36, "a": 4.787, "b": 4.874, "c": 5.937, "α": 87.57, "β": 80.6, "γ": 86.32}, "minus_measured": {"volume": 0.25, "a": 0.077, "b": -0.011, "c": 0.092, "α": -0.78, "β": -2.2, "γ": -1.17}, "volume_above_measured_percent": 2.3, "magnetic_order": "antiferromagnetic", "vCPU_hours": 7.9, "longest_run": "Our DFT code, PBE0 relaxation (24 atoms, 24 k-points, spin-polarised, 7 steps): 7.2 min on 16 vCPUs (Intel Xeon)"}, {"method": "r²SCAN0", "program": "our DFT code", "values": {"volume": 10.96, "a": 4.705, "b": 4.847, "c": 5.825, "α": 88.27, "β": 82.41, "γ": 87.27}, "minus_measured": {"volume": -0.15, "a": -0.005, "b": -0.038, "c": -0.02, "α": -0.08, "β": -0.39, "γ": -0.22}, "volume_above_measured_percent": -1.3, "magnetic_order": "antiferromagnetic", "vCPU_hours": 5.7, "longest_run": "Our DFT code, r²SCAN0 relaxation (24 atoms, 24 k-points, spin-polarised, 8 steps): 4.0 min on 16 vCPUs (AMD EPYC)"}, {"method": "r²SCANh", "program": "our DFT code", "values": {"volume": 11.07, "a": 4.718, "b": 4.862, "c": 5.859, "α": 87.98, "β": 82.02, "γ": 87.05}, "minus_measured": {"volume": -0.04, "a": 0.008, "b": -0.023, "c": 0.014, "α": -0.37, "β": -0.78, "γ": -0.44}, "volume_above_measured_percent": -0.3, "magnetic_order": "antiferromagnetic", "vCPU_hours": 5.9, "longest_run": "Our DFT code, r²SCANh single point (24 atoms, 24 k-points, spin-polarised): 5.7 min on 16 vCPUs (Intel Xeon)"}]}, "without_a_value": [{"methods": ["SCAN in VASP"], "why": "It gave no result. The electrons did not reach self-consistency."}, {"methods": ["r²SCAN-L in VASP"], "why": "Our set-up doesn't run it."}, {"methods": ["OFR2 in VASP"], "why": "Our set-up doesn't run it."}, {"methods": ["AFQMC on the volume, on r²SCAN in our DFT code"], "why": "Our set-up doesn't run it: As it's set up here, AFQMC walks closed shells at one k-point, so it takes only an insulator without moments, and this crystal isn't one."}]}